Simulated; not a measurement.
{"formula": "ScB2", "space_group": "P6/mmm", "property": "cell", "units": {"volume": "Å³ per atom", "a": "Å", "c": "Å"}, "notes": ["The measured volume is a single paper's, mostly at room temperature, and other papers' can differ from it by 1 or 2%.", "A calculated cell leaves out zero-point and thermal expansion, unless its method names them.", "The starting structure is a measured one from the Crystallography Open Database, with 3 atoms in the primitive cell.", "A method without structure_from relaxed the crystal itself. Its time sums all of its runs on this crystal, with any search of magnetic orders. A method with structure_from starts from that ground state, whose runs its time leaves out, and so does one with relaxed_again_from, which then relaxes the crystal by its own method. Runs on elements and free atoms, which many crystals share, are mostly left out too. Machines differ, so like runs' times can differ severalfold. K-points are counted before symmetry."], "measured": [{"quantity": "volume", "value": 10.08, "conditions": "at an unlisted temperature", "source": "Inorganic Materials (USSR) 3, 1304, 1967; COD 1510831"}, {"quantity": "a", "value": 3.15, "conditions": "at an unlisted temperature", "source": "Inorganic Materials (USSR) 3, 1304, 1967; COD 1510831"}, {"quantity": "c", "value": 3.52, "conditions": "at an unlisted temperature", "source": "Inorganic Materials (USSR) 3, 1304, 1967; COD 1510831"}], "calculated": {"learned potentials": [{"method": "MACE-MPA-0 (a learned potential that was trained on PBE), at its own relaxed structure and not DFT's", "program": "UPET 0.3.1; MACE 0.3.16; ASE 3.30", "calculation": "a look by learned potentials", "values": {"volume": 10.02}, "minus_measured": {"volume": -0.06}, "vCPU_hours": 0.19, "longest_run": "The learned potentials MACE-MPA-0, PET-MAD, PET-OMat and PET-OMATPES, relaxation in each (20 atoms): 46 s on 4 vCPUs (AMD EPYC)", "time_is_shared_with": ["PET-MAD", "PET-OMATPES", "PET-OMat"]}, {"method": "PET-MAD (a learned potential that was trained on r²SCAN), at its own relaxed structure and not DFT's", "program": "UPET 0.3.1; MACE 0.3.16; ASE 3.30", "calculation": "a look by learned potentials", "values": {"volume": 10.04}, "minus_measured": {"volume": -0.04}, "vCPU_hours": 0.19, "longest_run": "The learned potentials MACE-MPA-0, PET-MAD, PET-OMat and PET-OMATPES, relaxation in each (20 atoms): 46 s on 4 vCPUs (AMD EPYC)", "time_is_shared_with": ["PET-OMATPES", "PET-OMat", "MACE-MPA-0"]}, {"method": "PET-OMat (a learned potential that was trained on PBE), at its own relaxed structure and not DFT's", "program": "UPET 0.3.1; MACE 0.3.16; ASE 3.30", "calculation": "a look by learned potentials", "values": {"volume": 10.06}, "minus_measured": {"volume": -0.02}, "vCPU_hours": 0.19, "longest_run": "The learned potentials MACE-MPA-0, PET-MAD, PET-OMat and PET-OMATPES, relaxation in each (20 atoms): 46 s on 4 vCPUs (AMD EPYC)", "time_is_shared_with": ["PET-MAD", "PET-OMATPES", "MACE-MPA-0"]}, {"method": "PET-OMATPES (a learned potential that was trained on r²SCAN), at its own relaxed structure and not DFT's", "program": "UPET 0.3.1; MACE 0.3.16; ASE 3.30", "calculation": "a look by learned potentials", "values": {"volume": 10.1}, "minus_measured": {"volume": 0.02}, "vCPU_hours": 0.19, "longest_run": "The learned potentials MACE-MPA-0, PET-MAD, PET-OMat and PET-OMATPES, relaxation in each (20 atoms): 46 s on 4 vCPUs (AMD EPYC)", "time_is_shared_with": ["PET-MAD", "PET-OMat", "MACE-MPA-0"]}], "the local density approximation": [{"method": "LDA", "program": "our DFT code", "values": {"volume": 9.58, "a": 3.099, "c": 3.456}, "minus_measured": {"volume": -0.5, "a": -0.051, "c": -0.064}, "volume_above_measured_percent": -5.0, "vCPU_hours": 0.022, "longest_run": "Our DFT code, LDA relaxation (3 atoms, 8,379 k-points, 5 steps): 9 s on 4 vCPUs (AMD EPYC)"}], "GGAs": [{"method": "AM05", "program": "VASP 6.6.1", "values": {"volume": 9.81, "a": 3.125, "c": 3.48}, "minus_measured": {"volume": -0.27, "a": -0.025, "c": -0.04}, "volume_above_measured_percent": -2.7}, {"method": "BLYP", "program": "our DFT code", "values": {"volume": 10.28, "a": 3.155, "c": 3.577}, "minus_measured": {"volume": 0.2, "a": 0.005, "c": 0.057}, "volume_above_measured_percent": 2.0, "vCPU_hours": 0.029, "longest_run": "Our DFT code, BLYP relaxation (3 atoms, 1,584 k-points, 5 steps): 9 s on 4 vCPUs (Intel Xeon)"}, {"method": "PBE", "program": "VASP 6.6.1", "values": {"volume": 10.04, "a": 3.143, "c": 3.523}, "minus_measured": {"volume": -0.04, "a": -0.007, "c": 0.003}, "volume_above_measured_percent": -0.4}, {"method": "PBE", "program": "our DFT code", "values": {"volume": 10.04, "a": 3.142, "c": 3.525}, "minus_measured": {"volume": -0.04, "a": -0.008, "c": 0.005}, "volume_above_measured_percent": -0.4, "vCPU_hours": 0.031, "longest_run": "Our DFT code, PBE relaxation (3 atoms, 8,379 k-points, 5 steps): 16 s on 4 vCPUs (Intel Xeon)"}, {"method": "PBEsol", "program": "our DFT code", "values": {"volume": 9.83, "a": 3.125, "c": 3.486}, "minus_measured": {"volume": -0.25, "a": -0.025, "c": -0.034}, "volume_above_measured_percent": -2.5, "vCPU_hours": 0.03, "longest_run": "Our DFT code, PBEsol relaxation (3 atoms, 1,584 k-points, 6 steps): 10 s on 4 vCPUs (Intel Xeon)"}, {"method": "PBEsol", "program": "VASP 6.6.1", "values": {"volume": 9.83, "a": 3.126, "c": 3.485}, "minus_measured": {"volume": -0.25, "a": -0.024, "c": -0.035}, "volume_above_measured_percent": -2.5}, {"method": "revPBE", "program": "our DFT code", "values": {"volume": 10.2, "a": 3.157, "c": 3.545}, "minus_measured": {"volume": 0.12, "a": 0.007, "c": 0.025}, "volume_above_measured_percent": 1.2, "vCPU_hours": 0.022, "longest_run": "Our DFT code, revPBE relaxation (3 atoms, 8,379 k-points, 5 steps): 9 s on 4 vCPUs (AMD EPYC)"}, {"method": "RPBE", "program": "our DFT code", "values": {"volume": 10.25, "a": 3.162, "c": 3.552}, "minus_measured": {"volume": 0.17, "a": 0.012, "c": 0.032}, "volume_above_measured_percent": 1.7, "vCPU_hours": 0.026, "longest_run": "Our DFT code, RPBE relaxation (3 atoms, 8,379 k-points, 5 steps): 10 s on 4 vCPUs (AMD EPYC)"}], "GGAs with dispersion forces": [{"method": "BEEF-vdW", "program": "VASP 6.6.1", "values": {"volume": 10.01, "a": 3.139, "c": 3.52}, "minus_measured": {"volume": -0.07, "a": -0.011, "c": 0.0}, "volume_above_measured_percent": -0.7}, {"method": "optB86b-vdW", "program": "VASP 6.6.1", "values": {"volume": 9.97, "a": 3.138, "c": 3.508}, "minus_measured": {"volume": -0.11, "a": -0.012, "c": -0.012}, "volume_above_measured_percent": -1.1}, {"method": "optB88-vdW", "program": "VASP 6.6.1", "values": {"volume": 10.03, "a": 3.139, "c": 3.526}, "minus_measured": {"volume": -0.05, "a": -0.011, "c": 0.006}, "volume_above_measured_percent": -0.5}, {"method": "PBE+D3", "program": "our DFT code", "values": {"volume": 9.75, "a": 3.114, "c": 3.484}, "minus_measured": {"volume": -0.33, "a": -0.036, "c": -0.036}, "volume_above_measured_percent": -3.3, "vCPU_hours": 0.031, "longest_run": "Our DFT code, PBE+D3 relaxation (3 atoms, 8,379 k-points, 5 steps): 14 s on 4 vCPUs (Intel Xeon)"}, {"method": "rev-vdW-DF2", "program": "VASP 6.6.1", "values": {"volume": 9.95, "a": 3.135, "c": 3.507}, "minus_measured": {"volume": -0.13, "a": -0.015, "c": -0.013}, "volume_above_measured_percent": -1.3}, {"method": "revPBE+D3", "program": "our DFT code", "values": {"volume": 9.63, "a": 3.102, "c": 3.469}, "minus_measured": {"volume": -0.45, "a": -0.048, "c": -0.051}, "volume_above_measured_percent": -4.5, "vCPU_hours": 0.032, "longest_run": "Our DFT code, revPBE+D3 relaxation (3 atoms, 8,379 k-points, 5 steps): 9 s on 4 vCPUs (AMD EPYC)"}, {"method": "rVV10", "program": "VASP 6.6.1", "values": {"volume": 10.08, "a": 3.143, "c": 3.536}, "minus_measured": {"volume": 0.0, "a": -0.007, "c": 0.016}, "volume_above_measured_percent": 0.0}, {"method": "vdW-DF-cx", "program": "VASP 6.6.1", "values": {"volume": 9.94, "a": 3.138, "c": 3.497}, "minus_measured": {"volume": -0.14, "a": -0.012, "c": -0.023}, "volume_above_measured_percent": -1.4}, {"method": "vdW-DF2", "program": "VASP 6.6.1", "values": {"volume": 10.33, "a": 3.158, "c": 3.587}, "minus_measured": {"volume": 0.25, "a": 0.008, "c": 0.067}, "volume_above_measured_percent": 2.4}, {"method": "vdW-DF3-opt2", "program": "VASP 6.6.1", "values": {"volume": 9.91, "a": 3.131, "c": 3.502}, "minus_measured": {"volume": -0.17, "a": -0.019, "c": -0.018}, "volume_above_measured_percent": -1.7}], "meta-GGAs": [{"method": "LAK", "program": "VASP 6.6.1", "values": {"volume": 10.15, "a": 3.151, "c": 3.54}, "minus_measured": {"volume": 0.07, "a": 0.001, "c": 0.02}, "volume_above_measured_percent": 0.6}, {"method": "MS2", "program": "VASP 6.6.1", "values": {"volume": 9.96, "a": 3.127, "c": 3.527}, "minus_measured": {"volume": -0.12, "a": -0.023, "c": 0.007}, "volume_above_measured_percent": -1.3}, {"method": "revTPSS", "program": "VASP 6.6.1", "values": {"volume": 9.89, "a": 3.132, "c": 3.493}, "minus_measured": {"volume": -0.19, "a": -0.018, "c": -0.027}, "volume_above_measured_percent": -1.9}, {"method": "r²SCAN", "program": "our DFT code", "values": {"volume": 10.05, "a": 3.142, "c": 3.526}, "minus_measured": {"volume": -0.03, "a": -0.008, "c": 0.006}, "volume_above_measured_percent": -0.3, "vCPU_hours": 0.048, "longest_run": "Our DFT code, r²SCAN relaxation (3 atoms, 8,379 k-points, 5 steps): 18 s on 4 vCPUs (AMD EPYC)"}, {"method": "r²SCAN", "program": "VASP 6.6.1", "values": {"volume": 10.05, "a": 3.143, "c": 3.524}, "minus_measured": {"volume": -0.03, "a": -0.007, "c": 0.004}, "volume_above_measured_percent": -0.4}, {"method": "r²SCAN", "program": "ABINIT 10.8.3", "values": {"volume": 10.07, "a": 3.145, "c": 3.528}, "minus_measured": {"volume": -0.01, "a": -0.005, "c": 0.008}, "volume_above_measured_percent": -0.1}, {"method": "r²SCAN+D3", "program": "our DFT code", "values": {"volume": 9.92, "a": 3.13, "c": 3.508}, "minus_measured": {"volume": -0.16, "a": -0.02, "c": -0.012}, "volume_above_measured_percent": -1.6, "vCPU_hours": 0.034, "longest_run": "Our DFT code, r²SCAN+D3 relaxation (3 atoms, 8,379 k-points, 5 steps): 12 s on 4 vCPUs (AMD EPYC)"}, {"method": "r²SCAN+D4", "program": "our DFT code", "values": {"volume": 9.94, "a": 3.133, "c": 3.508}, "minus_measured": {"volume": -0.14, "a": -0.017, "c": -0.012}, "volume_above_measured_percent": -1.4, "vCPU_hours": 0.031, "longest_run": "Our DFT code, r²SCAN+D4 relaxation (3 atoms, 8,379 k-points, 5 steps): 11 s on 4 vCPUs (AMD EPYC)"}, {"method": "r²SCAN+rVV10", "program": "our DFT code", "values": {"volume": 10.01, "a": 3.139, "c": 3.519}, "minus_measured": {"volume": -0.07, "a": -0.011, "c": -0.001}, "volume_above_measured_percent": -0.7, "vCPU_hours": 0.076, "longest_run": "Our DFT code, r²SCAN+rVV10 relaxation (3 atoms, 1,584 k-points, 6 steps): 11 s on 4 vCPUs (Intel Xeon)"}, {"method": "SCAN", "program": "VASP 6.6.1", "values": {"volume": 9.99, "a": 3.135, "c": 3.52}, "minus_measured": {"volume": -0.09, "a": -0.015, "c": 0.0}, "volume_above_measured_percent": -1.0}], "hybrid functionals": [{"method": "B3LYP", "program": "our DFT code", "values": {"volume": 10.12, "a": 3.143, "c": 3.549}, "minus_measured": {"volume": 0.04, "a": -0.007, "c": 0.029}, "volume_above_measured_percent": 0.4, "vCPU_hours": 0.52, "longest_run": "Our DFT code, B3LYP relaxation (3 atoms, 900 k-points, 5 steps): 1.8 min on 16 vCPUs (AMD EPYC)"}, {"method": "HSE06", "program": "our DFT code", "values": {"volume": 9.97, "a": 3.136, "c": 3.513}, "minus_measured": {"volume": -0.11, "a": -0.014, "c": -0.007}, "volume_above_measured_percent": -1.1, "vCPU_hours": 0.48, "longest_run": "Our DFT code, HSE06 relaxation (3 atoms, 900 k-points, 5 steps): 96 s on 16 vCPUs (AMD EPYC)"}, {"method": "HSE06", "program": "VASP 6.6.1", "values": {"volume": 9.96, "a": 3.134, "c": 3.512}, "minus_measured": {"volume": -0.12, "a": -0.016, "c": -0.008}, "volume_above_measured_percent": -1.3}, {"method": "HSE06+D3", "program": "our DFT code", "values": {"volume": 9.64, "a": 3.103, "c": 3.466}, "minus_measured": {"volume": -0.44, "a": -0.047, "c": -0.054}, "volume_above_measured_percent": -4.4, "vCPU_hours": 0.32, "longest_run": "Our DFT code, HSE06+D3 relaxation (3 atoms, 900 k-points, 5 steps): 55 s on 16 vCPUs (AMD EPYC)"}, {"method": "HSEsol", "program": "our DFT code", "values": {"volume": 9.82, "a": 3.123, "c": 3.487}, "minus_measured": {"volume": -0.26, "a": -0.027, "c": -0.033}, "volume_above_measured_percent": -2.6, "vCPU_hours": 0.28, "longest_run": "Our DFT code, HSEsol relaxation (3 atoms, 900 k-points, 5 steps): 52 s on 16 vCPUs (AMD EPYC)"}, {"method": "PBE0", "program": "our DFT code", "values": {"volume": 9.96, "a": 3.135, "c": 3.51}, "minus_measured": {"volume": -0.12, "a": -0.015, "c": -0.01}, "volume_above_measured_percent": -1.2, "vCPU_hours": 0.45, "longest_run": "Our DFT code, PBE0 relaxation (3 atoms, 900 k-points, 6 steps): 89 s on 16 vCPUs (AMD EPYC)"}, {"method": "r²SCAN0", "program": "our DFT code", "values": {"volume": 9.98, "a": 3.137, "c": 3.513}, "minus_measured": {"volume": -0.1, "a": -0.013, "c": -0.007}, "volume_above_measured_percent": -1.0, "vCPU_hours": 0.49, "longest_run": "Our DFT code, r²SCAN0 relaxation (3 atoms, 900 k-points, 6 steps): 1.7 min on 16 vCPUs (AMD EPYC)"}, {"method": "r²SCANh", "program": "our DFT code", "values": {"volume": 10.02, "a": 3.139, "c": 3.522}, "minus_measured": {"volume": -0.06, "a": -0.011, "c": 0.002}, "volume_above_measured_percent": -0.6, "vCPU_hours": 0.37, "longest_run": "Our DFT code, r²SCANh relaxation (3 atoms, 900 k-points, 5 steps): 72 s on 16 vCPUs (AMD EPYC)"}]}, "without_a_value": [{"methods": ["r²SCAN-L in VASP"], "why": "Our set-up doesn't run it."}, {"methods": ["OFR2 in VASP"], "why": "Our set-up doesn't run it."}]}